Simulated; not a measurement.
{"formula": "KFeO2", "space_group": "Pbca", "property": "magnetic order and moments", "units": {"spin moment of Fe": "μB"}, "notes": ["A real order can be non-collinear, or repeat over a longer distance than any of the few arrangements that are calculated.", "An ordered moment that is measured by neutrons includes the orbital part, and in an antiferromagnet is lowered by zero-point fluctuations of the spins, while a calculated one is the spin within a sphere.", "An atom's calculated moment is the spin within a sphere whose radius is about 0.4 of its shortest bond. That isn't what is measured: in an ionic crystal it leaves out part of the ion's spin, a tenth in one test. So no difference from a measured moment is worked out.", "A calculated order is given here only by its sort, so an antiferromagnetic one may have another pattern than the measured one.", "The measured volume is a single paper's, mostly at room temperature, and other papers' can differ from it by 1 or 2%.", "A ground state's magnetic order is among collinear orders.", "A ground state's spin moment of Fe is of the spin within an atomic sphere.", "A hybrid's magnetic order is among a few collinear orders from r²SCAN's search.", "The starting structure is a measured one from the Crystallography Open Database, with 64 atoms in the primitive cell.", "The ground states with a U are in r²SCAN+U (U = 2.5 eV on Fe) and PBE+U (U = 3.5 eV on Fe).", "Each ground state has the lowest of a few collinear magnetic orders, which needn't be the real crystal's.", "A method without structure_from relaxed the crystal itself. Its time sums all of its runs on this crystal, with any search of magnetic orders. A method with structure_from starts from that ground state, whose runs its time leaves out, and so does one with relaxed_again_from, which then relaxes the crystal by its own method. Runs on elements and free atoms, which many crystals share, are mostly left out too. Machines differ, so like runs' times can differ severalfold. K-points are counted before symmetry."], "measured": [{"quantity": "magnetic order", "value": "antiferromagnetic", "conditions": "with nearest Fe neighbours antiparallel, at 10 K, by neutron diffraction, on a powder", "source": "Sheptyakov et al., Journal of Physics: Condensed Matter, 2010"}, {"quantity": "ordered moment of Fe", "value": 3.91, "source": "quoted by Sheath et al., Inorganic Chemistry, 2024"}], "calculated": {"the local density approximation": [{"method": "LDA", "program": "our DFT code", "qualified_as": {"magnetic order": "its energy against the other sort of order wasn't established"}, "values": {"magnetic order": "antiferromagnetic", "spin moment of Fe": 2.9}, "volume_above_measured_percent": -8.9, "vCPU_hours": 65, "longest_run": "Our DFT code, LDA relaxation (64 atoms, 48 k-points, spin-polarised, 24 steps): 57 min on 16 vCPUs (Intel Xeon)"}], "GGAs": [{"method": "AM05", "program": "VASP 6.6.1", "values": {"magnetic order": "antiferromagnetic", "spin moment of Fe": 3.1}, "volume_above_measured_percent": -0.4}, {"method": "BLYP", "program": "our DFT code", "values": {"magnetic order": "antiferromagnetic", "spin moment of Fe": 3.22}, "volume_above_measured_percent": 6.7, "vCPU_hours": 20, "longest_run": "Our DFT code, BLYP single point with band energies (64 atoms, 40 k-points, bands at 13 k-points, spin-polarised): 4.5 min on 16 vCPUs (Intel Xeon)"}, {"method": "PBE", "program": "VASP 6.6.1", "values": {"magnetic order": "antiferromagnetic", "spin moment of Fe": 3.2}, "volume_above_measured_percent": 3.0}, {"method": "PBE", "program": "our DFT code", "values": {"magnetic order": "antiferromagnetic", "spin moment of Fe": 3.2}, "volume_above_measured_percent": 3.1, "vCPU_hours": 20, "longest_run": "Our DFT code, PBE single point with band energies (64 atoms, 40 k-points, bands at 39 k-points, spin-polarised): 3.7 min on 16 vCPUs (Intel Xeon)"}, {"method": "PBEsol", "program": "our DFT code", "values": {"magnetic order": "antiferromagnetic", "spin moment of Fe": 3.09}, "volume_above_measured_percent": -2.6, "vCPU_hours": 58, "longest_run": "Our DFT code, PBEsol single point with band energies (64 atoms, 48 k-points, bands at 41 k-points, spin-polarised): 4.5 min on 16 vCPUs (Intel Xeon)"}, {"method": "PBEsol", "program": "VASP 6.6.1", "values": {"magnetic order": "antiferromagnetic", "spin moment of Fe": 3.09}, "volume_above_measured_percent": -3.0}, {"method": "revPBE", "program": "our DFT code", "values": {"magnetic order": "antiferromagnetic", "spin moment of Fe": 3.27}, "volume_above_measured_percent": 7.7, "vCPU_hours": 23, "longest_run": "Our DFT code, revPBE single point with band energies (64 atoms, 40 k-points, bands at 39 k-points, spin-polarised): 4.7 min on 16 vCPUs (Intel Xeon)"}, {"method": "RPBE", "program": "our DFT code", "values": {"magnetic order": "antiferromagnetic", "spin moment of Fe": 3.29}, "volume_above_measured_percent": 8.3, "vCPU_hours": 21, "longest_run": "Our DFT code, RPBE single point with band energies (64 atoms, 40 k-points, bands at 39 k-points, spin-polarised): 6.2 min on 16 vCPUs (Intel Xeon)"}], "GGAs with dispersion forces": [{"method": "optB86b-vdW", "program": "VASP 6.6.1", "values": {"magnetic order": "antiferromagnetic", "spin moment of Fe": 3.17}, "volume_above_measured_percent": -2.0}, {"method": "optB88-vdW", "program": "VASP 6.6.1", "values": {"magnetic order": "antiferromagnetic", "spin moment of Fe": 3.17}, "volume_above_measured_percent": -1.2}, {"method": "PBE+D3", "program": "our DFT code", "values": {"magnetic order": "antiferromagnetic", "spin moment of Fe": 3.18}, "volume_above_measured_percent": -0.8, "vCPU_hours": 21, "longest_run": "Our DFT code, PBE+D3 single point with band energies (64 atoms, 48 k-points, bands at 38 k-points, spin-polarised): 6.3 min on 16 vCPUs (Intel Xeon)"}, {"method": "rev-vdW-DF2", "program": "VASP 6.6.1", "values": {"magnetic order": "antiferromagnetic", "spin moment of Fe": 3.16}, "volume_above_measured_percent": -1.6}, {"method": "revPBE+D3", "program": "our DFT code", "values": {"magnetic order": "antiferromagnetic", "spin moment of Fe": 3.22}, "volume_above_measured_percent": 0.8, "vCPU_hours": 20, "longest_run": "Our DFT code, revPBE+D3 single point with band energies (64 atoms, 48 k-points, bands at 38 k-points, spin-polarised): 3.5 min on 16 vCPUs (AMD EPYC)"}, {"method": "rVV10", "program": "VASP 6.6.1", "values": {"magnetic order": "antiferromagnetic", "spin moment of Fe": 3.16}, "volume_above_measured_percent": -0.2}, {"method": "vdW-DF-cx", "program": "VASP 6.6.1", "values": {"magnetic order": "antiferromagnetic", "spin moment of Fe": 3.15}, "volume_above_measured_percent": -2.3}, {"method": "vdW-DF2", "program": "VASP 6.6.1", "values": {"magnetic order": "antiferromagnetic", "spin moment of Fe": 3.23}, "volume_above_measured_percent": 5.7}, {"method": "vdW-DF3-opt2", "program": "VASP 6.6.1", "values": {"magnetic order": "antiferromagnetic", "spin moment of Fe": 3.14}, "volume_above_measured_percent": -2.4}], "meta-GGAs": [{"method": "LAK", "program": "VASP 6.6.1", "values": {"magnetic order": "antiferromagnetic", "spin moment of Fe": 3.63}, "volume_above_measured_percent": 1.0}, {"method": "MS2", "program": "VASP 6.6.1", "values": {"magnetic order": "antiferromagnetic", "spin moment of Fe": 3.41}, "volume_above_measured_percent": -0.4}, {"method": "r²SCAN", "program": "our DFT code", "values": {"magnetic order": "antiferromagnetic", "spin moment of Fe": 3.5}, "volume_above_measured_percent": -0.7, "vCPU_hours": 14, "longest_run": "Our DFT code, r²SCAN single point with band energies (64 atoms, 48 k-points, bands at 40 k-points, spin-polarised): 5.0 min on 16 vCPUs (Intel Xeon)"}, {"method": "r²SCAN", "program": "VASP 6.6.1", "values": {"magnetic order": "antiferromagnetic", "spin moment of Fe": 3.5}, "volume_above_measured_percent": -0.8}, {"method": "r²SCAN+D3", "program": "our DFT code", "values": {"magnetic order": "antiferromagnetic", "spin moment of Fe": 3.49}, "volume_above_measured_percent": -2.1, "vCPU_hours": 14, "longest_run": "Our DFT code, r²SCAN+D3 single point with band energies (64 atoms, 48 k-points, bands at 29 k-points, spin-polarised): 3.6 min on 16 vCPUs (AMD EPYC)"}, {"method": "r²SCAN+D4", "program": "our DFT code", "values": {"magnetic order": "antiferromagnetic", "spin moment of Fe": 3.49}, "volume_above_measured_percent": -1.6, "vCPU_hours": 14, "longest_run": "Our DFT code, r²SCAN+D4 single point with band energies (64 atoms, 48 k-points, bands at 40 k-points, spin-polarised): 8.0 min on 16 vCPUs (AMD EPYC)"}, {"method": "r²SCAN+rVV10", "program": "our DFT code", "values": {"magnetic order": "antiferromagnetic", "spin moment of Fe": 3.49}, "volume_above_measured_percent": -2.5, "vCPU_hours": 13, "longest_run": "Our DFT code, r²SCAN+rVV10 single point with band energies (64 atoms, 48 k-points, bands at 29 k-points, spin-polarised): 3.2 min on 16 vCPUs (Intel Xeon)"}], "functionals with a Hubbard U": [{"method": "PBE+U", "program": "our DFT code", "values": {"magnetic order": "antiferromagnetic", "spin moment of Fe": 3.57}, "volume_above_measured_percent": 5.3, "vCPU_hours": 13, "longest_run": "Our DFT code, PBE+U single point with band energies (64 atoms, 40 k-points, bands at 22 k-points, spin-polarised): 5.2 min on 16 vCPUs (Intel Xeon)"}, {"method": "r²SCAN+U", "program": "our DFT code", "values": {"magnetic order": "antiferromagnetic", "spin moment of Fe": 3.68}, "volume_above_measured_percent": 0.5, "vCPU_hours": 16, "longest_run": "Our DFT code, r²SCAN+U single point with band energies (64 atoms, 48 k-points, bands at 39 k-points, spin-polarised): 6.5 min on 16 vCPUs (Intel Xeon)"}], "hybrid functionals": [{"method": "B3LYP", "program": "our DFT code", "values": {"magnetic order": "antiferromagnetic", "spin moment of Fe": 3.66}, "volume_above_measured_percent": 3.9, "vCPU_hours": 23, "longest_run": "Our DFT code, B3LYP single point (64 atoms, 2 k-points, spin-polarised): 9.8 min on 16 vCPUs (AMD EPYC)"}, {"method": "HSE06", "program": "our DFT code", "values": {"magnetic order": "antiferromagnetic", "spin moment of Fe": 3.72}, "volume_above_measured_percent": 1.5, "vCPU_hours": 29, "longest_run": "Our DFT code, HSE06 single point (64 atoms, 2 k-points, spin-polarised): 21 min on 16 vCPUs (Intel Xeon)"}, {"method": "HSE06+D3", "program": "our DFT code", "values": {"magnetic order": "antiferromagnetic", "spin moment of Fe": 3.71}, "volume_above_measured_percent": -2.2, "vCPU_hours": 23, "longest_run": "Our DFT code, HSE06+D3 single point (64 atoms, 2 k-points, spin-polarised): 14 min on 16 vCPUs (Intel Xeon)"}, {"method": "HSEsol", "program": "our DFT code", "values": {"magnetic order": "antiferromagnetic", "spin moment of Fe": 3.68}, "volume_above_measured_percent": -2.2, "vCPU_hours": 56, "longest_run": "Our DFT code, HSEsol relaxation (64 atoms, 2 k-points, spin-polarised, 6 steps): 45 min on 16 vCPUs (AMD EPYC)"}, {"method": "PBE0", "program": "our DFT code", "values": {"magnetic order": "antiferromagnetic", "spin moment of Fe": 3.72}, "volume_above_measured_percent": 1.4, "vCPU_hours": 26, "longest_run": "Our DFT code, PBE0 single point (64 atoms, 2 k-points, spin-polarised): 12 min on 16 vCPUs (AMD EPYC)"}, {"method": "r²SCAN0", "program": "our DFT code", "values": {"magnetic order": "antiferromagnetic", "spin moment of Fe": 3.82}, "volume_above_measured_percent": -0.7, "vCPU_hours": 25, "longest_run": "Our DFT code, r²SCAN0 single point (64 atoms, 2 k-points, spin-polarised): 15 min on 16 vCPUs (Intel Xeon)"}, {"method": "r²SCANh", "program": "our DFT code", "values": {"magnetic order": "antiferromagnetic", "spin moment of Fe": 3.66}, "volume_above_measured_percent": -0.6, "vCPU_hours": 24, "longest_run": "Our DFT code, r²SCANh single point (64 atoms, 2 k-points, spin-polarised): 13 min on 16 vCPUs (Intel Xeon)"}]}, "without_a_value": [{"methods": ["BEEF-vdW in VASP", "r²SCAN in ABINIT", "revTPSS in VASP"], "why": "It gave no result. It was stopped before it finished."}, {"methods": ["SCAN in VASP"], "why": "Our set-up doesn't run it."}, {"methods": ["r²SCAN-L in VASP"], "why": "Our set-up doesn't run it."}, {"methods": ["OFR2 in VASP"], "why": "Our set-up doesn't run it."}]}